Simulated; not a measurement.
{"formula": "MgF2", "space_group": "P4_2/mnm", "property": "stiffness", "units": {"bulk modulus": "GPa", "isotropic shear modulus": "GPa", "elastic constant C₁₁": "GPa", "elastic constant C₁₂": "GPa", "elastic constant C₁₃": "GPa", "elastic constant C₃₃": "GPa", "elastic constant C₄₄": "GPa", "elastic constant C₆₆": "GPa", "hardness": "GPa"}, "notes": ["Crystals usually soften as they warm, so a modulus that is measured at room temperature tends to lie below the true one at 0 K.", "A hardness depends on the load, and on the sample's defects and grain size.", "The starting structure is a measured one from the Crystallography Open Database, with 6 atoms in the primitive cell.", "A method without structure_from relaxed the crystal itself. Its time sums all of its runs on this crystal, with any search of magnetic orders. A method with structure_from starts from that ground state, whose runs its time leaves out, and so does one with relaxed_again_from, which then relaxes the crystal by its own method. Runs on elements and free atoms, which many crystals share, are mostly left out too. Machines differ, so like runs' times can differ severalfold. K-points are counted before symmetry."], "measured": [{"quantity": "bulk modulus", "value": 101.9, "conditions": "at 298 K, by ultrasonic pulse superposition, on a single crystal", "source": "Jones, thesis, 1976"}, {"quantity": "isotropic shear modulus", "value": 54.7, "conditions": "at 298 K, by ultrasonic pulse superposition, on a single crystal", "source": "Jones, thesis, 1976"}, {"quantity": "elastic constant C₁₁", "value": 140.8, "conditions": "at 298 K, by ultrasonic pulse superposition, on a single crystal", "source": "Jones, thesis, 1976"}, {"quantity": "elastic constant C₁₂", "value": 90, "conditions": "at 298 K, by ultrasonic pulse superposition, on a single crystal", "source": "Jones, thesis, 1976"}, {"quantity": "elastic constant C₁₃", "value": 63.5, "conditions": "at 298 K, by ultrasonic pulse superposition, on a single crystal", "source": "Jones, thesis, 1976"}, {"quantity": "elastic constant C₃₃", "value": 205.3, "conditions": "at 298 K, by ultrasonic pulse superposition, on a single crystal", "source": "Jones, thesis, 1976"}, {"quantity": "elastic constant C₄₄", "value": 56.7, "conditions": "at 298 K, by ultrasonic pulse superposition, on a single crystal", "source": "Jones, thesis, 1976"}, {"quantity": "elastic constant C₆₆", "value": 95.7, "conditions": "at 298 K, by ultrasonic pulse superposition, on a single crystal", "source": "Jones, thesis, 1976"}, {"quantity": "hardness", "value": 4.07, "conditions": "roughly, a Knoop hardness, near room temperature, on a single crystal", "source": "quoted by Cho et al., arXiv:2605.29079, 2026"}], "calculated": {"learned potentials": [{"method": "PET-MAD, Reuss's bound at 300 K, on a structure that the potential relaxed and DFT didn't", "program": "the learned potential PET-MAD", "relaxed_again_from": "r²SCAN", "calculation": "quasi-harmonic phonons in a learned potential", "values": {"bulk modulus": 98.2}, "details": {"bulk modulus": "and 105.9 at 0 K without vibrations"}, "minus_measured": {"bulk modulus": -3.7}, "vCPU_hours": 0.15, "longest_run": "The learned potential PET-MAD, relaxation, and quasi-harmonic phonons in supercells (6-atom unit cell): 2.0 min on 4 vCPUs (AMD EPYC)"}, {"method": "PET-OMAD, Reuss's bound at 300 K, on a structure that the potential relaxed and DFT didn't", "program": "the learned potential PET-OMAD", "relaxed_again_from": "r²SCAN", "calculation": "quasi-harmonic phonons in a learned potential", "values": {"bulk modulus": 90.5}, "details": {"bulk modulus": "and 97.9 at 0 K without vibrations"}, "minus_measured": {"bulk modulus": -11.4}, "vCPU_hours": 0.12, "longest_run": "The learned potential PET-OMAD, relaxation, and quasi-harmonic phonons in supercells (6-atom unit cell): 94 s on 4 vCPUs (AMD EPYC)"}], "the local density approximation": [{"method": "LDA", "program": "our DFT code", "structure_from": "LDA", "calculation": "small strains", "values": {"bulk modulus": 112, "isotropic shear modulus": 53.4, "elastic constant C₁₁": 148, "elastic constant C₁₂": 106, "elastic constant C₁₃": 72.3, "elastic constant C₃₃": 215, "elastic constant C₄₄": 55.4, "elastic constant C₆₆": 107}, "minus_measured": {"bulk modulus": 10, "isotropic shear modulus": -1.3, "elastic constant C₁₁": 7, "elastic constant C₁₂": 16, "elastic constant C₁₃": 8.8, "elastic constant C₃₃": 10, "elastic constant C₄₄": -1.3, "elastic constant C₆₆": 11}, "vCPU_hours": 0.042, "longest_run": "Our DFT code, LDA relaxation in a fixed cell for the elastic constants (6 atoms, 300 k-points, 5 steps): 13 s on 4 vCPUs (Intel Xeon)"}], "GGAs": [{"method": "AM05", "program": "VASP 6.6.1", "structure_from": "AM05", "calculation": "small strains", "values": {"bulk modulus": 93.2, "isotropic shear modulus": 50.3, "elastic constant C₁₁": 128, "elastic constant C₁₂": 80.7, "elastic constant C₁₃": 58.5, "elastic constant C₃₃": 192, "elastic constant C₄₄": 51.2, "elastic constant C₆₆": 89.1}, "minus_measured": {"bulk modulus": -8.7, "isotropic shear modulus": -4.4, "elastic constant C₁₁": -13, "elastic constant C₁₂": -9.3, "elastic constant C₁₃": -5.0, "elastic constant C₃₃": -13, "elastic constant C₄₄": -5.5, "elastic constant C₆₆": -6.6}}, {"method": "BLYP", "program": "our DFT code", "structure_from": "BLYP", "calculation": "small strains", "values": {"bulk modulus": 89.4, "isotropic shear modulus": 49.5, "elastic constant C₁₁": 125, "elastic constant C₁₂": 75.8, "elastic constant C₁₃": 55.6, "elastic constant C₃₃": 185, "elastic constant C₄₄": 50.2, "elastic constant C₆₆": 83.8}, "minus_measured": {"bulk modulus": -12.5, "isotropic shear modulus": -5.2, "elastic constant C₁₁": -16, "elastic constant C₁₂": -14.2, "elastic constant C₁₃": -7.9, "elastic constant C₃₃": -20, "elastic constant C₄₄": -6.5, "elastic constant C₆₆": -11.9}, "vCPU_hours": 0.027, "longest_run": "Our DFT code, BLYP relaxation in a fixed cell for the elastic constants (6 atoms, 250 k-points, 3 steps): 7 s on 4 vCPUs (Intel Xeon)"}, {"method": "PBE", "program": "our DFT code", "structure_from": "PBE", "calculation": "small strains", "values": {"bulk modulus": 91.3, "isotropic shear modulus": 49.4, "elastic constant C₁₁": 126, "elastic constant C₁₂": 78.5, "elastic constant C₁₃": 57.5, "elastic constant C₃₃": 187, "elastic constant C₄₄": 50.1, "elastic constant C₆₆": 85.8}, "minus_measured": {"bulk modulus": -10.6, "isotropic shear modulus": -5.3, "elastic constant C₁₁": -15, "elastic constant C₁₂": -11.5, "elastic constant C₁₃": -6.0, "elastic constant C₃₃": -18, "elastic constant C₄₄": -6.6, "elastic constant C₆₆": -9.9}, "vCPU_hours": 0.088, "longest_run": "Our DFT code, PBE relaxation in a fixed cell for the elastic constants (6 atoms, 250 k-points, 3 steps): 22 s on 4 vCPUs (Intel Xeon)"}, {"method": "PBEsol", "program": "our DFT code", "structure_from": "PBEsol", "calculation": "small strains", "values": {"bulk modulus": 97.9, "isotropic shear modulus": 50.6, "elastic constant C₁₁": 133, "elastic constant C₁₂": 87.8, "elastic constant C₁₃": 62.1, "elastic constant C₃₃": 195, "elastic constant C₄₄": 51.6, "elastic constant C₆₆": 94.0}, "minus_measured": {"bulk modulus": -4.0, "isotropic shear modulus": -4.1, "elastic constant C₁₁": -8, "elastic constant C₁₂": -2.2, "elastic constant C₁₃": -1.4, "elastic constant C₃₃": -10, "elastic constant C₄₄": -5.1, "elastic constant C₆₆": -1.7}, "vCPU_hours": 0.032, "longest_run": "Our DFT code, PBEsol relaxation in a fixed cell for the elastic constants (6 atoms, 300 k-points, 5 steps): 14 s on 4 vCPUs (Intel Xeon)"}, {"method": "PBEsol, Reuss's bound at 300 K, on the crystal relaxed again in that", "program": "Our DFT code; the learned potential PET-OMAD; the learned potential PET-MAD; the learned potential PET-OMat", "relaxed_again_from": "r²SCAN", "calculation": "quasi-harmonic phonons", "notes": ["Learned potentials only chose its wavevectors and screened its stability."], "caution": "Some of these results are doubtful; see the notes after them.", "values": {"bulk modulus": 91.5}, "details": {"bulk modulus": "and 97.4 at 0 K without vibrations"}, "minus_measured": {"bulk modulus": -10.4}, "vCPU_hours": 0.76, "longest_run": "Our DFT code, PBEsol single point (24 atoms, 36 k-points, 528 eV cutoff): 19 s on 4 vCPUs (Intel Xeon)", "notes_on_the_results": {"notes": ["In DFT the crystal is stable at the wavevectors that were calculated, near the volume that zero-point motion gives it. It is stable throughout the zone in the learned potentials PET-MAD and PET-OMat, on structures that the potentials relaxed and DFT didn't. But in the learned potential PET-OMAD, which relaxes the structure in place of DFT, the crystal has an imaginary mode of 36i cm⁻¹ at rest or under a slight strain."]}}, {"method": "revPBE", "program": "our DFT code", "structure_from": "revPBE", "calculation": "small strains", "values": {"bulk modulus": 82.1, "isotropic shear modulus": 46.9, "elastic constant C₁₁": 115, "elastic constant C₁₂": 67.0, "elastic constant C₁₃": 51.3, "elastic constant C₃₃": 175, "elastic constant C₄₄": 47.7, "elastic constant C₆₆": 77.3}, "minus_measured": {"bulk modulus": -19.8, "isotropic shear modulus": -7.8, "elastic constant C₁₁": -26, "elastic constant C₁₂": -23.0, "elastic constant C₁₃": -12.2, "elastic constant C₃₃": -30, "elastic constant C₄₄": -9.0, "elastic constant C₆₆": -18.4}, "vCPU_hours": 0.027, "longest_run": "Our DFT code, revPBE relaxation in a fixed cell for the elastic constants (6 atoms, 250 k-points, 3 steps): 9 s on 4 vCPUs (Intel Xeon)"}, {"method": "RPBE", "program": "our DFT code", "structure_from": "RPBE", "calculation": "small strains", "values": {"bulk modulus": 80.6, "isotropic shear modulus": 46.4, "elastic constant C₁₁": 113, "elastic constant C₁₂": 64.9, "elastic constant C₁₃": 50.5, "elastic constant C₃₃": 173, "elastic constant C₄₄": 47.2, "elastic constant C₆₆": 75.4}, "minus_measured": {"bulk modulus": -21.3, "isotropic shear modulus": -8.3, "elastic constant C₁₁": -28, "elastic constant C₁₂": -25.1, "elastic constant C₁₃": -13.0, "elastic constant C₃₃": -32, "elastic constant C₄₄": -9.5, "elastic constant C₆₆": -20.3}, "vCPU_hours": 0.024, "longest_run": "Our DFT code, RPBE relaxation in a fixed cell for the elastic constants (6 atoms, 250 k-points, 3 steps): 9 s on 4 vCPUs (Intel Xeon)"}], "GGAs with dispersion forces": [{"method": "BEEF-vdW", "program": "VASP 6.6.1", "structure_from": "BEEF-vdW", "calculation": "small strains", "values": {"bulk modulus": 89.4, "isotropic shear modulus": 50.6, "elastic constant C₁₁": 124, "elastic constant C₁₂": 76.1, "elastic constant C₁₃": 54.5, "elastic constant C₃₃": 191, "elastic constant C₄₄": 52.3, "elastic constant C₆₆": 85.0}, "minus_measured": {"bulk modulus": -12.5, "isotropic shear modulus": -4.1, "elastic constant C₁₁": -17, "elastic constant C₁₂": -13.9, "elastic constant C₁₃": -9.0, "elastic constant C₃₃": -14, "elastic constant C₄₄": -4.4, "elastic constant C₆₆": -10.7}}, {"method": "optB86b-vdW", "program": "VASP 6.6.1", "structure_from": "optB86b-vdW", "calculation": "small strains", "values": {"bulk modulus": 96.9, "isotropic shear modulus": 51.1, "elastic constant C₁₁": 132, "elastic constant C₁₂": 88.3, "elastic constant C₁₃": 59.8, "elastic constant C₃₃": 197, "elastic constant C₄₄": 53.3, "elastic constant C₆₆": 94.4}, "minus_measured": {"bulk modulus": -5.0, "isotropic shear modulus": -3.6, "elastic constant C₁₁": -9, "elastic constant C₁₂": -1.7, "elastic constant C₁₃": -3.7, "elastic constant C₃₃": -8, "elastic constant C₄₄": -3.4, "elastic constant C₆₆": -1.3}}, {"method": "optB88-vdW", "program": "VASP 6.6.1", "structure_from": "optB88-vdW", "calculation": "small strains", "values": {"bulk modulus": 98.6, "isotropic shear modulus": 51.7, "elastic constant C₁₁": 134, "elastic constant C₁₂": 90.2, "elastic constant C₁₃": 60.8, "elastic constant C₃₃": 199, "elastic constant C₄₄": 53.9, "elastic constant C₆₆": 95.4}, "minus_measured": {"bulk modulus": -3.3, "isotropic shear modulus": -3.0, "elastic constant C₁₁": -7, "elastic constant C₁₂": 0.2, "elastic constant C₁₃": -2.7, "elastic constant C₃₃": -6, "elastic constant C₄₄": -2.8, "elastic constant C₆₆": -0.3}}, {"method": "PBE+D3", "program": "our DFT code", "structure_from": "PBE+D3", "calculation": "small strains", "values": {"bulk modulus": 96.7, "isotropic shear modulus": 50.5, "elastic constant C₁₁": 132, "elastic constant C₁₂": 87.5, "elastic constant C₁₃": 60.6, "elastic constant C₃₃": 193, "elastic constant C₄₄": 52.1, "elastic constant C₆₆": 93.6}, "minus_measured": {"bulk modulus": -5.2, "isotropic shear modulus": -4.2, "elastic constant C₁₁": -9, "elastic constant C₁₂": -2.5, "elastic constant C₁₃": -2.9, "elastic constant C₃₃": -12, "elastic constant C₄₄": -4.6, "elastic constant C₆₆": -2.1}, "vCPU_hours": 0.071, "longest_run": "Our DFT code, PBE+D3 relaxation in a fixed cell for the elastic constants (6 atoms, 300 k-points, 5 steps): 25 s on 4 vCPUs (Intel Xeon)"}, {"method": "rev-vdW-DF2", "program": "VASP 6.6.1", "structure_from": "rev-vdW-DF2", "calculation": "small strains", "values": {"bulk modulus": 96.0, "isotropic shear modulus": 51.1, "elastic constant C₁₁": 131, "elastic constant C₁₂": 86.7, "elastic constant C₁₃": 59.1, "elastic constant C₃₃": 195, "elastic constant C₄₄": 52.8, "elastic constant C₆₆": 93.2}, "minus_measured": {"bulk modulus": -5.9, "isotropic shear modulus": -3.6, "elastic constant C₁₁": -10, "elastic constant C₁₂": -3.3, "elastic constant C₁₃": -4.4, "elastic constant C₃₃": -10, "elastic constant C₄₄": -3.9, "elastic constant C₆₆": -2.5}}, {"method": "revPBE+D3", "program": "our DFT code", "structure_from": "revPBE+D3", "calculation": "small strains", "values": {"bulk modulus": 92.6, "isotropic shear modulus": 49.4, "elastic constant C₁₁": 126, "elastic constant C₁₂": 84.8, "elastic constant C₁₃": 57.0, "elastic constant C₃₃": 186, "elastic constant C₄₄": 51.6, "elastic constant C₆₆": 92.7}, "minus_measured": {"bulk modulus": -9.3, "isotropic shear modulus": -5.3, "elastic constant C₁₁": -15, "elastic constant C₁₂": -5.2, "elastic constant C₁₃": -6.5, "elastic constant C₃₃": -19, "elastic constant C₄₄": -5.1, "elastic constant C₆₆": -3.0}, "vCPU_hours": 0.027, "longest_run": "Our DFT code, revPBE+D3 relaxation in a fixed cell for the elastic constants (6 atoms, 250 k-points, 5 steps): 8 s on 4 vCPUs (Intel Xeon)"}, {"method": "rVV10", "program": "VASP 6.6.1", "structure_from": "rVV10", "calculation": "small strains", "values": {"bulk modulus": 98.9, "isotropic shear modulus": 50.3, "elastic constant C₁₁": 133, "elastic constant C₁₂": 90.8, "elastic constant C₁₃": 62.1, "elastic constant C₃₃": 197, "elastic constant C₄₄": 52.1, "elastic constant C₆₆": 94.0}, "minus_measured": {"bulk modulus": -3.0, "isotropic shear modulus": -4.4, "elastic constant C₁₁": -8, "elastic constant C₁₂": 0.8, "elastic constant C₁₃": -1.4, "elastic constant C₃₃": -8, "elastic constant C₄₄": -4.6, "elastic constant C₆₆": -1.7}}, {"method": "vdW-DF-cx", "program": "VASP 6.6.1", "structure_from": "vdW-DF-cx", "calculation": "small strains", "values": {"bulk modulus": 92.6, "isotropic shear modulus": 50.3, "elastic constant C₁₁": 127, "elastic constant C₁₂": 82.7, "elastic constant C₁₃": 56.9, "elastic constant C₃₃": 191, "elastic constant C₄₄": 52.0, "elastic constant C₆₆": 91.6}, "minus_measured": {"bulk modulus": -9.3, "isotropic shear modulus": -4.4, "elastic constant C₁₁": -14, "elastic constant C₁₂": -7.3, "elastic constant C₁₃": -6.6, "elastic constant C₃₃": -14, "elastic constant C₄₄": -4.7, "elastic constant C₆₆": -4.1}}, {"method": "vdW-DF2", "program": "VASP 6.6.1", "structure_from": "vdW-DF2", "calculation": "small strains", "values": {"bulk modulus": 94.8, "isotropic shear modulus": 50.6, "elastic constant C₁₁": 130, "elastic constant C₁₂": 84.7, "elastic constant C₁₃": 58.1, "elastic constant C₃₃": 196, "elastic constant C₄₄": 51.9, "elastic constant C₆₆": 89.7}, "minus_measured": {"bulk modulus": -7.1, "isotropic shear modulus": -4.1, "elastic constant C₁₁": -11, "elastic constant C₁₂": -5.3, "elastic constant C₁₃": -5.4, "elastic constant C₃₃": -9, "elastic constant C₄₄": -4.8, "elastic constant C₆₆": -6.0}}, {"method": "vdW-DF3-opt2", "program": "VASP 6.6.1", "structure_from": "vdW-DF3-opt2", "calculation": "small strains", "values": {"bulk modulus": 98.1, "isotropic shear modulus": 51.4, "elastic constant C₁₁": 133, "elastic constant C₁₂": 89.7, "elastic constant C₁₃": 60.7, "elastic constant C₃₃": 198, "elastic constant C₄₄": 53.3, "elastic constant C₆₆": 95.3}, "minus_measured": {"bulk modulus": -3.8, "isotropic shear modulus": -3.3, "elastic constant C₁₁": -8, "elastic constant C₁₂": -0.3, "elastic constant C₁₃": -2.8, "elastic constant C₃₃": -7, "elastic constant C₄₄": -3.4, "elastic constant C₆₆": -0.4}}], "meta-GGAs": [{"method": "LAK", "program": "VASP 6.6.1", "structure_from": "LAK", "calculation": "small strains", "values": {"bulk modulus": 111, "isotropic shear modulus": 55.9, "elastic constant C₁₁": 149, "elastic constant C₁₂": 104, "elastic constant C₁₃": 69.8, "elastic constant C₃₃": 214, "elastic constant C₄₄": 59.5, "elastic constant C₆₆": 107}, "minus_measured": {"bulk modulus": 9, "isotropic shear modulus": 1.2, "elastic constant C₁₁": 8, "elastic constant C₁₂": 14, "elastic constant C₁₃": 6.3, "elastic constant C₃₃": 9, "elastic constant C₄₄": 2.8, "elastic constant C₆₆": 11}}, {"method": "MS2", "program": "VASP 6.6.1", "structure_from": "MS2", "calculation": "small strains", "values": {"bulk modulus": 104, "isotropic shear modulus": 53.9, "elastic constant C₁₁": 141, "elastic constant C₁₂": 94.2, "elastic constant C₁₃": 66.1, "elastic constant C₃₃": 207, "elastic constant C₄₄": 55.9, "elastic constant C₆₆": 99.7}, "minus_measured": {"bulk modulus": 2, "isotropic shear modulus": -0.8, "elastic constant C₁₁": 0, "elastic constant C₁₂": 4.2, "elastic constant C₁₃": 2.6, "elastic constant C₃₃": 2, "elastic constant C₄₄": -0.8, "elastic constant C₆₆": 4.0}}, {"method": "OFR2", "program": "VASP 6.6.1", "structure_from": "OFR2", "calculation": "small strains", "values": {"bulk modulus": 105, "isotropic shear modulus": 52.0, "elastic constant C₁₁": 138, "elastic constant C₁₂": 97.5, "elastic constant C₁₃": 67.6, "elastic constant C₃₃": 203, "elastic constant C₄₄": 55.7, "elastic constant C₆₆": 101}, "minus_measured": {"bulk modulus": 3, "isotropic shear modulus": -2.7, "elastic constant C₁₁": -3, "elastic constant C₁₂": 7.5, "elastic constant C₁₃": 4.1, "elastic constant C₃₃": -2, "elastic constant C₄₄": -1.0, "elastic constant C₆₆": 5}}, {"method": "revTPSS", "program": "VASP 6.6.1", "structure_from": "revTPSS", "calculation": "small strains", "values": {"bulk modulus": 95.9, "isotropic shear modulus": 51.3, "elastic constant C₁₁": 130, "elastic constant C₁₂": 84.7, "elastic constant C₁₃": 60.4, "elastic constant C₃₃": 196, "elastic constant C₄₄": 53.1, "elastic constant C₆₆": 93.1}, "minus_measured": {"bulk modulus": -6.0, "isotropic shear modulus": -3.4, "elastic constant C₁₁": -11, "elastic constant C₁₂": -5.3, "elastic constant C₁₃": -3.1, "elastic constant C₃₃": -9, "elastic constant C₄₄": -3.6, "elastic constant C₆₆": -2.6}}, {"method": "r²SCAN", "program": "our DFT code", "structure_from": "r²SCAN", "calculation": "small strains", "values": {"bulk modulus": 105, "isotropic shear modulus": 55.1, "elastic constant C₁₁": 144, "elastic constant C₁₂": 95.2, "elastic constant C₁₃": 65.2, "elastic constant C₃₃": 208, "elastic constant C₄₄": 56.6, "elastic constant C₆₆": 102}, "minus_measured": {"bulk modulus": 3, "isotropic shear modulus": 0.4, "elastic constant C₁₁": 3, "elastic constant C₁₂": 5.2, "elastic constant C₁₃": 1.7, "elastic constant C₃₃": 3, "elastic constant C₄₄": -0.1, "elastic constant C₆₆": 6}, "vCPU_hours": 0.052, "longest_run": "Our DFT code, r²SCAN relaxation in a fixed cell for the elastic constants (6 atoms, 300 k-points, 4 steps): 15 s on 4 vCPUs (Intel Xeon)"}, {"method": "r²SCAN", "program": "VASP 6.6.1", "structure_from": "r²SCAN", "calculation": "small strains", "values": {"bulk modulus": 108, "isotropic shear modulus": 56.4, "elastic constant C₁₁": 147, "elastic constant C₁₂": 98.5, "elastic constant C₁₃": 67.5, "elastic constant C₃₃": 214, "elastic constant C₄₄": 58.8, "elastic constant C₆₆": 104}, "minus_measured": {"bulk modulus": 6, "isotropic shear modulus": 1.7, "elastic constant C₁₁": 6, "elastic constant C₁₂": 8.5, "elastic constant C₁₃": 4.0, "elastic constant C₃₃": 9, "elastic constant C₄₄": 2.1, "elastic constant C₆₆": 8}}, {"method": "r²SCAN+D3", "program": "our DFT code", "structure_from": "r²SCAN+D3", "calculation": "small strains", "values": {"bulk modulus": 107, "isotropic shear modulus": 55.5, "elastic constant C₁₁": 146, "elastic constant C₁₂": 99.4, "elastic constant C₁₃": 66.9, "elastic constant C₃₃": 212, "elastic constant C₄₄": 57.5, "elastic constant C₆₆": 105}, "minus_measured": {"bulk modulus": 5, "isotropic shear modulus": 0.8, "elastic constant C₁₁": 5, "elastic constant C₁₂": 9.4, "elastic constant C₁₃": 3.4, "elastic constant C₃₃": 7, "elastic constant C₄₄": 0.8, "elastic constant C₆₆": 9}, "vCPU_hours": 0.069, "longest_run": "Our DFT code, r²SCAN+D3 relaxation in a fixed cell for the elastic constants (6 atoms, 300 k-points, 4 steps): 21 s on 4 vCPUs (Intel Xeon)"}, {"method": "r²SCAN+D4", "program": "our DFT code", "structure_from": "r²SCAN+D4", "calculation": "small strains", "values": {"bulk modulus": 107, "isotropic shear modulus": 55.4, "elastic constant C₁₁": 145, "elastic constant C₁₂": 97.9, "elastic constant C₁₃": 66.3, "elastic constant C₃₃": 210, "elastic constant C₄₄": 57.3, "elastic constant C₆₆": 104}, "minus_measured": {"bulk modulus": 5, "isotropic shear modulus": 0.7, "elastic constant C₁₁": 4, "elastic constant C₁₂": 7.9, "elastic constant C₁₃": 2.8, "elastic constant C₃₃": 5, "elastic constant C₄₄": 0.6, "elastic constant C₆₆": 8}, "vCPU_hours": 0.053, "longest_run": "Our DFT code, r²SCAN+D4 relaxation in a fixed cell for the elastic constants (6 atoms, 300 k-points, 4 steps): 13 s on 4 vCPUs (Intel Xeon)"}, {"method": "r²SCAN+rVV10", "program": "our DFT code", "structure_from": "r²SCAN+rVV10", "calculation": "small strains", "values": {"bulk modulus": 108, "isotropic shear modulus": 55.0, "elastic constant C₁₁": 146, "elastic constant C₁₂": 100, "elastic constant C₁₃": 67.4, "elastic constant C₃₃": 212, "elastic constant C₄₄": 57.4, "elastic constant C₆₆": 105}, "minus_measured": {"bulk modulus": 6, "isotropic shear modulus": 0.3, "elastic constant C₁₁": 5, "elastic constant C₁₂": 10, "elastic constant C₁₃": 3.9, "elastic constant C₃₃": 7, "elastic constant C₄₄": 0.7, "elastic constant C₆₆": 9}, "vCPU_hours": 0.14, "longest_run": "Our DFT code, r²SCAN+rVV10 relaxation in a fixed cell for the elastic constants (6 atoms, 300 k-points, 3 steps): 19 s on 4 vCPUs (Intel Xeon)"}, {"method": "r²SCAN, Reuss's bound at 300 K", "program": "Our DFT code; the learned potential PET-OMAD; the learned potential PET-MAD; the learned potential PET-OMat", "structure_from": "r²SCAN", "calculation": "quasi-harmonic phonons", "notes": ["Learned potentials only chose its wavevectors and screened its stability."], "caution": "Some of these results are doubtful; see the notes after them.", "values": {"bulk modulus": 98.7}, "details": {"bulk modulus": "and 104.6 at 0 K without vibrations"}, "minus_measured": {"bulk modulus": -3.2}, "vCPU_hours": 1.1, "longest_run": "Our DFT code, r²SCAN single point (24 atoms, 36 k-points, 532 eV cutoff): 36 s on 4 vCPUs (Intel Xeon)", "notes_on_the_results": {"notes": ["In DFT the crystal is stable at the wavevectors that were calculated, near the volume that zero-point motion gives it. It is stable throughout the zone in the learned potentials PET-MAD and PET-OMat, on structures that the potentials relaxed and DFT didn't. But in the learned potential PET-OMAD, which relaxes the structure in place of DFT, the crystal has an imaginary mode of 36i cm⁻¹ at rest or under a slight strain."]}}, {"method": "SCAN", "program": "VASP 6.6.1", "structure_from": "SCAN", "calculation": "small strains", "values": {"bulk modulus": 110, "isotropic shear modulus": 55.2, "elastic constant C₁₁": 146, "elastic constant C₁₂": 103, "elastic constant C₁₃": 69.5, "elastic constant C₃₃": 217, "elastic constant C₄₄": 58.9, "elastic constant C₆₆": 106}, "minus_measured": {"bulk modulus": 8, "isotropic shear modulus": 0.5, "elastic constant C₁₁": 5, "elastic constant C₁₂": 13, "elastic constant C₁₃": 6.0, "elastic constant C₃₃": 12, "elastic constant C₄₄": 2.2, "elastic constant C₆₆": 10}}], "hybrid functionals": [{"method": "B3LYP", "program": "our DFT code", "structure_from": "B3LYP", "calculation": "small strains in a hybrid", "notes": ["Our DFT code strained the relaxed crystal in B3LYP. Its stresses are corrected for a coarse k-mesh by runs of r²SCAN."], "values": {"bulk modulus": 98.8, "isotropic shear modulus": 54.0, "elastic constant C₁₁": 138, "elastic constant C₁₂": 85.5, "elastic constant C₁₃": 61.2, "elastic constant C₃₃": 202, "elastic constant C₄₄": 55.0, "elastic constant C₆₆": 93.0}, "minus_measured": {"bulk modulus": -3.1, "isotropic shear modulus": -0.7, "elastic constant C₁₁": -3, "elastic constant C₁₂": -4.5, "elastic constant C₁₃": -2.3, "elastic constant C₃₃": -3, "elastic constant C₄₄": -1.7, "elastic constant C₆₆": -2.7}, "vCPU_hours": 0.31, "longest_run": "Our DFT code, B3LYP relaxation in a fixed cell for the elastic constants (6 atoms, 54 k-points, 3 steps): 19 s on 16 vCPUs (Intel Xeon)"}, {"method": "HSE06", "program": "our DFT code", "structure_from": "HSE06", "calculation": "small strains in HSE06", "notes": ["Our DFT code strained the relaxed crystal in HSE06. Its stresses are corrected for a coarse k-mesh by runs of r²SCAN."], "values": {"bulk modulus": 101, "isotropic shear modulus": 54.2, "elastic constant C₁₁": 139, "elastic constant C₁₂": 87.9, "elastic constant C₁₃": 63.0, "elastic constant C₃₃": 205, "elastic constant C₄₄": 55.4, "elastic constant C₆₆": 95.3}, "minus_measured": {"bulk modulus": -1, "isotropic shear modulus": -0.5, "elastic constant C₁₁": -2, "elastic constant C₁₂": -2.1, "elastic constant C₁₃": -0.5, "elastic constant C₃₃": 0, "elastic constant C₄₄": -1.3, "elastic constant C₆₆": -0.4}, "vCPU_hours": 0.75, "longest_run": "Our DFT code, HSE06 relaxation in a fixed cell for the elastic constants (6 atoms, 54 k-points, 3 steps): 88 s on 16 vCPUs (Intel Xeon)"}, {"method": "HSE06+D3", "program": "our DFT code", "structure_from": "HSE06+D3", "calculation": "small strains in HSE06", "notes": ["Our DFT code strained the relaxed crystal in HSE06+D3. Its stresses are corrected for a coarse k-mesh by runs of r²SCAN+rVV10."], "values": {"bulk modulus": 107, "isotropic shear modulus": 55.4, "elastic constant C₁₁": 145, "elastic constant C₁₂": 97.7, "elastic constant C₁₃": 66.6, "elastic constant C₃₃": 212, "elastic constant C₄₄": 57.3, "elastic constant C₆₆": 104}, "minus_measured": {"bulk modulus": 5, "isotropic shear modulus": 0.7, "elastic constant C₁₁": 4, "elastic constant C₁₂": 7.7, "elastic constant C₁₃": 3.1, "elastic constant C₃₃": 7, "elastic constant C₄₄": 0.6, "elastic constant C₆₆": 8}, "vCPU_hours": 0.48, "longest_run": "Our DFT code, HSE06+D3 relaxation in a fixed cell for the elastic constants (6 atoms, 54 k-points, 3 steps): 30 s on 16 vCPUs (Intel Xeon)"}, {"method": "HSEsol", "program": "our DFT code", "structure_from": "HSEsol", "calculation": "small strains in a hybrid", "notes": ["Our DFT code strained the relaxed crystal in HSEsol. Its stresses are corrected for a coarse k-mesh by runs of r²SCAN."], "values": {"bulk modulus": 106, "isotropic shear modulus": 55.2, "elastic constant C₁₁": 144, "elastic constant C₁₂": 95.4, "elastic constant C₁₃": 66.7, "elastic constant C₃₃": 211, "elastic constant C₄₄": 56.5, "elastic constant C₆₆": 102}, "minus_measured": {"bulk modulus": 4, "isotropic shear modulus": 0.5, "elastic constant C₁₁": 3, "elastic constant C₁₂": 5.4, "elastic constant C₁₃": 3.2, "elastic constant C₃₃": 6, "elastic constant C₄₄": -0.2, "elastic constant C₆₆": 6}, "vCPU_hours": 0.37, "longest_run": "Our DFT code, HSEsol relaxation in a fixed cell for the elastic constants (6 atoms, 54 k-points, 3 steps): 23 s on 16 vCPUs (AMD EPYC)"}, {"method": "PBE0", "program": "our DFT code", "structure_from": "PBE0", "calculation": "small strains in a hybrid", "notes": ["Our DFT code strained the relaxed crystal in PBE0. Its stresses are corrected for a coarse k-mesh by runs of r²SCAN."], "values": {"bulk modulus": 101, "isotropic shear modulus": 54.1, "elastic constant C₁₁": 139, "elastic constant C₁₂": 88.0, "elastic constant C₁₃": 62.9, "elastic constant C₃₃": 204, "elastic constant C₄₄": 55.3, "elastic constant C₆₆": 95.6}, "minus_measured": {"bulk modulus": -1, "isotropic shear modulus": -0.6, "elastic constant C₁₁": -2, "elastic constant C₁₂": -2.0, "elastic constant C₁₃": -0.6, "elastic constant C₃₃": -1, "elastic constant C₄₄": -1.4, "elastic constant C₆₆": -0.1}, "vCPU_hours": 0.59, "longest_run": "Our DFT code, PBE0 relaxation in a fixed cell for the elastic constants (6 atoms, 54 k-points, 3 steps): 50 s on 16 vCPUs (AMD EPYC)"}, {"method": "r²SCAN0", "program": "our DFT code", "structure_from": "r²SCAN0", "calculation": "small strains in a hybrid", "notes": ["Our DFT code strained the relaxed crystal in r²SCAN0. Its stresses are corrected for a coarse k-mesh by runs of r²SCAN."], "values": {"bulk modulus": 110, "isotropic shear modulus": 57.8, "elastic constant C₁₁": 151, "elastic constant C₁₂": 100, "elastic constant C₁₃": 68.4, "elastic constant C₃₃": 219, "elastic constant C₄₄": 59.6, "elastic constant C₆₆": 107}, "minus_measured": {"bulk modulus": 8, "isotropic shear modulus": 3.1, "elastic constant C₁₁": 10, "elastic constant C₁₂": 10, "elastic constant C₁₃": 4.9, "elastic constant C₃₃": 14, "elastic constant C₄₄": 2.9, "elastic constant C₆₆": 11}, "vCPU_hours": 0.58, "longest_run": "Our DFT code, r²SCAN0 relaxation in a fixed cell for the elastic constants (6 atoms, 54 k-points, 3 steps): 41 s on 16 vCPUs (Intel Xeon)"}, {"method": "r²SCANh", "program": "our DFT code", "structure_from": "r²SCANh", "calculation": "small strains in a hybrid", "notes": ["Our DFT code strained the relaxed crystal in r²SCANh. Its stresses are corrected for a coarse k-mesh by runs of r²SCAN."], "values": {"bulk modulus": 107, "isotropic shear modulus": 55.8, "elastic constant C₁₁": 146, "elastic constant C₁₂": 97.8, "elastic constant C₁₃": 66.6, "elastic constant C₃₃": 212, "elastic constant C₄₄": 57.5, "elastic constant C₆₆": 104}, "minus_measured": {"bulk modulus": 5, "isotropic shear modulus": 1.1, "elastic constant C₁₁": 5, "elastic constant C₁₂": 7.8, "elastic constant C₁₃": 3.1, "elastic constant C₃₃": 7, "elastic constant C₄₄": 0.8, "elastic constant C₆₆": 8}, "vCPU_hours": 0.25, "longest_run": "Our DFT code, r²SCANh relaxation in a fixed cell for the elastic constants (6 atoms, 54 k-points, 2 steps): 15 s on 16 vCPUs (AMD EPYC)"}], "the RPA": [{"method": "RPA", "program": "VASP 6.6.1; our DFT code", "structure_from": "r²SCAN", "calculation": "the RPA on the bulk modulus", "uncertainty_of_the_calculation": {"bulk modulus": 9}, "values": {"bulk modulus": 102}, "minus_measured": {"bulk modulus": 0}}], "quantum Monte Carlo and coupled clusters": [{"method": "AFQMC, under hydrostatic pressure", "program": "Our DFT code; VASP 6.6.1", "structure_from": "r²SCAN", "calculation": "AFQMC on the volume", "qualified_as": {"bulk modulus": "in a supercell of 12 atoms, carried to the infinite crystal by the RPA"}, "uncertainty_of_the_calculation": {"bulk modulus": 8}, "notes": ["Our DFT code calculated the energy by auxiliary-field quantum Monte Carlo (AFQMC) at 9.81, 10.85 and 11.99 Å³ per atom, in a supercell of 12 atoms at one k-point, with a basis made from PBEsol's orbitals. VASP carried it to the infinite crystal by the random-phase approximation (RPA) on Hartree–Fock orbitals. The cell's shape changes as it does under a slight pressure in r²SCAN. At each volume, r²SCAN relaxed the atoms."], "values": {"bulk modulus": 100}, "minus_measured": {"bulk modulus": -2}}]}, "without_a_value": [{"methods": ["quasi-harmonic phonons in a learned potential (potential: PET-OMat), on r²SCAN in our DFT code"], "why": "It ran, and gave no value of this that we count. Its report says: Thermal expansion, quasi-harmonic to first order, in the learned potential PET-OMat, which learned PBE: not settled, since on a structure that the potential relaxed and DFT didn't, the crystal's phonons, averaged over its pulls and pushes, have an imaginary mode of 27i cm⁻¹ at q = (0.04, 0.04, 0.03), which has 99% of its kinetic energy on F. It may be unstable, or turn so under a slight strain, but a potential can also invent such a mode."}]}